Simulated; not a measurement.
{"formula": "Mg", "space_group": "P6_3/mmc", "property": "thermal expansion", "units": {"linear thermal expansion": "10⁻⁶/K"}, "notes": ["The starting structure is a measured one from the Crystallography Open Database, with 2 atoms in the primitive cell.", "A method without structure_from relaxed the crystal itself. Its time sums all of its runs on this crystal, with any search of magnetic orders. A method with structure_from starts from that ground state, whose runs its time leaves out, and so does one with relaxed_again_from, which then relaxes the crystal by its own method. Runs on elements and free atoms, which many crystals share, are mostly left out too. Machines differ, so like runs' times can differ severalfold. K-points are counted before symmetry."], "notes_on_several_methods": [{"methods": "all", "note": "This first-order formula was chosen here over the full quasi-harmonic one because it matched measured expansions better, and this crystal may have been among those compared."}], "measured": [{"quantity": "linear thermal expansion", "value": 25, "conditions": "at 273 K", "source": "quoted by Courac et al., arXiv:1909.00645, 2019"}], "calculated": {"learned potentials": [{"method": "PET-MAD, quasi-harmonic to first order, on a structure that the potential relaxed and DFT didn't, at 300 K", "program": "the learned potential PET-MAD", "relaxed_again_from": "r²SCAN", "calculation": "quasi-harmonic phonons in a learned potential", "qualified_as": {"linear thermal expansion": "a mean over directions"}, "notes": ["The axes are those of its cell in P6_3/mmc, with a = 3.19 and c = 5.17 Å. The values along them are very unsure: the length of our pulls alone can part two equivalent directions by 10 × 10⁻⁶/K, as it did when hcp Zr was treated as orthorhombic. It leaves out electrons, spins, defects, melting and other changes of phase, and any anharmonicity beyond the modes' shift with strain."], "values": {"linear thermal expansion": 19.6}, "minus_measured": {"linear thermal expansion": -5.4}, "vCPU_hours": 0.053, "longest_run": "The learned potential PET-MAD, relaxation, and quasi-harmonic phonons in supercells (2-atom unit cell): 35 s on 4 vCPUs (AMD EPYC)"}, {"method": "PET-OMAD, quasi-harmonic to first order, on a structure that the potential relaxed and DFT didn't, at 300 K", "program": "the learned potential PET-OMAD", "relaxed_again_from": "r²SCAN", "calculation": "quasi-harmonic phonons in a learned potential", "qualified_as": {"linear thermal expansion": "a mean over directions"}, "values": {"linear thermal expansion": 34.7}, "minus_measured": {"linear thermal expansion": 9.7}, "vCPU_hours": 0.039, "longest_run": "The learned potential PET-OMAD, relaxation, and quasi-harmonic phonons in supercells (2-atom unit cell): 24 s on 4 vCPUs (AMD EPYC)", "notes_on_the_results": {"notes": ["The axes are those of its cell in P6_3/mmc, with a = 3.17 and c = 5.15 Å. The values along them are very unsure: the length of our pulls alone can part two equivalent directions by 10 × 10⁻⁶/K, as it did when hcp Zr was treated as orthorhombic."]}}, {"method": "PET-OMat, quasi-harmonic to first order, on a structure that the potential relaxed and DFT didn't, at 300 K", "program": "the learned potential PET-OMat", "relaxed_again_from": "r²SCAN", "calculation": "quasi-harmonic phonons in a learned potential", "qualified_as": {"linear thermal expansion": "a mean over directions"}, "notes": ["The axes are those of its cell in P6_3/mmc, with a = 3.18 and c = 5.16 Å. The values along them are very unsure: the length of our pulls alone can part two equivalent directions by 10 × 10⁻⁶/K, as it did when hcp Zr was treated as orthorhombic. It leaves out electrons, spins, defects, melting and other changes of phase, and any anharmonicity beyond the modes' shift with strain."], "values": {"linear thermal expansion": 31.3}, "minus_measured": {"linear thermal expansion": 6.3}, "vCPU_hours": 0.04, "longest_run": "The learned potential PET-OMat, relaxation, and quasi-harmonic phonons in supercells (2-atom unit cell): 26 s on 4 vCPUs (AMD EPYC)"}], "GGAs": [{"method": "PBEsol, quasi-harmonic to first order, at 300 K, on the crystal relaxed again in that", "program": "The DFT code; the learned potential PET-OMAD; the learned potential PET-MAD; the learned potential PET-OMat", "relaxed_again_from": "r²SCAN", "calculation": "quasi-harmonic phonons", "qualified_as": {"linear thermal expansion": "a mean over directions"}, "notes": ["Learned potentials only chose its wavevectors and screened its stability."], "values": {"linear thermal expansion": 24.2}, "minus_measured": {"linear thermal expansion": -0.8}, "vCPU_hours": 0.24, "longest_run": "PBEsol single point (8 atoms, 192 k-points, 551 eV cutoff): 10 s on 4 vCPUs (AMD EPYC)"}], "meta-GGAs": [{"method": "r²SCAN, quasi-harmonic to first order, at 300 K", "program": "The DFT code; the learned potential PET-OMAD; the learned potential PET-MAD; the learned potential PET-OMat", "structure_from": "r²SCAN", "calculation": "quasi-harmonic phonons", "qualified_as": {"linear thermal expansion": "a mean over directions"}, "notes": ["Learned potentials only chose its wavevectors and screened its stability.", "In our test the first-order coefficient in plain r²SCAN was 14 to 32% too low for Li, Na, K, Mg and Al."], "values": {"linear thermal expansion": 21.0}, "minus_measured": {"linear thermal expansion": -4.0}, "vCPU_hours": 0.36, "longest_run": "r²SCAN single point (8 atoms, 180 k-points, 550 eV cutoff): 20 s on 4 vCPUs (AMD EPYC)"}]}}